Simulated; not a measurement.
{"formula": "CdSe", "space_group": "P6_3mc", "property": "thermal expansion", "units": {"linear thermal expansion along c": "10⁻⁶/K", "linear thermal expansion in the basal plane": "10⁻⁶/K"}, "notes": ["The starting structure is a measured one from the Crystallography Open Database, with 4 atoms in the primitive cell.", "A method without structure_from relaxed the crystal itself. Its time sums all of its runs on this crystal, with any search of magnetic orders. A method with structure_from starts from that ground state, whose runs its time leaves out, and so does one with relaxed_again_from, which then relaxes the crystal by its own method. Runs on elements and free atoms, which many crystals share, are mostly left out too. Machines differ, so like runs' times can differ severalfold. K-points are counted before symmetry."], "notes_on_several_methods": [{"methods": "all", "note": "This first-order formula was chosen here over the full quasi-harmonic one because it matched measured expansions better, and this crystal may have been among those compared."}], "measured": [{"quantity": "linear thermal expansion along c", "value": 2.76, "conditions": "along c, at 300 K", "source": "quoted by Adachi, Properties of Semiconductor Alloys, 2009"}, {"quantity": "linear thermal expansion in the basal plane", "value": 4.13, "conditions": "in the basal plane, at 300 K", "source": "quoted by Adachi, Properties of Semiconductor Alloys, 2009"}], "calculated": {"learned potentials": [{"method": "PET-MAD, quasi-harmonic to first order, on a structure that the potential relaxed and DFT didn't, at 300 K", "program": "the learned potential PET-MAD", "relaxed_again_from": "r²SCAN+rVV10", "calculation": "quasi-harmonic phonons in a learned potential", "values": {"linear thermal expansion along c": 3.45, "linear thermal expansion in the basal plane": 10.8}, "minus_measured": {"linear thermal expansion along c": 0.69, "linear thermal expansion in the basal plane": 6.7}, "vCPU_hours": 0.11, "longest_run": "The learned potential PET-MAD, relaxation, and quasi-harmonic phonons in supercells (4-atom unit cell): 91 s on 4 vCPUs (AMD EPYC)", "notes_on_the_results": {"notes": ["The axes are those of its cell in P6_3mc, with a = 4.34 and c = 7.08 Å. The values along them are very unsure: the length of our pulls alone can part two equivalent directions by 10 × 10⁻⁶/K, as it did when hcp Zr was treated as orthorhombic. It leaves out electrons, spins, defects, melting and other changes of phase, and any anharmonicity beyond the modes' shift with strain."]}}, {"method": "PET-OMAD, quasi-harmonic to first order, on a structure that the potential relaxed and DFT didn't, at 300 K", "program": "the learned potential PET-OMAD", "relaxed_again_from": "r²SCAN+rVV10", "calculation": "quasi-harmonic phonons in a learned potential", "values": {"linear thermal expansion along c": 6.71, "linear thermal expansion in the basal plane": 3.85}, "minus_measured": {"linear thermal expansion along c": 3.95, "linear thermal expansion in the basal plane": -0.28}, "vCPU_hours": 0.086, "longest_run": "The learned potential PET-OMAD, relaxation, and quasi-harmonic phonons in supercells (4-atom unit cell): 69 s on 4 vCPUs (AMD EPYC)", "notes_on_the_results": {"notes": ["The axes are those of its cell in P6_3mc, with a = 4.30 and c = 7.02 Å. The values along them are very unsure: the length of our pulls alone can part two equivalent directions by 10 × 10⁻⁶/K, as it did when hcp Zr was treated as orthorhombic."]}}, {"method": "PET-OMat, quasi-harmonic to first order, on a structure that the potential relaxed and DFT didn't, at 300 K", "program": "the learned potential PET-OMat", "relaxed_again_from": "r²SCAN+rVV10", "calculation": "quasi-harmonic phonons in a learned potential", "values": {"linear thermal expansion along c": 15.5, "linear thermal expansion in the basal plane": 5.86}, "minus_measured": {"linear thermal expansion along c": 12.7, "linear thermal expansion in the basal plane": 1.73}, "vCPU_hours": 0.081, "longest_run": "The learned potential PET-OMat, relaxation, and quasi-harmonic phonons in supercells (4-atom unit cell): 64 s on 4 vCPUs (AMD EPYC)", "notes_on_the_results": {"notes": ["The axes are those of its cell in P6_3mc, with a = 4.39 and c = 7.16 Å. The values along them are very unsure: the length of our pulls alone can part two equivalent directions by 10 × 10⁻⁶/K, as it did when hcp Zr was treated as orthorhombic. It leaves out electrons, spins, defects, melting and other changes of phase, and any anharmonicity beyond the modes' shift with strain."]}}], "GGAs": [{"method": "PBEsol, quasi-harmonic to first order, at 300 K, on the crystal relaxed again in that", "program": "The DFT code; the learned potential PET-OMAD; the learned potential PET-MAD; the learned potential PET-OMat", "relaxed_again_from": "r²SCAN+rVV10", "calculation": "quasi-harmonic phonons", "notes": ["Learned potentials only chose its wavevectors and screened its stability."], "values": {"linear thermal expansion along c": 3.53, "linear thermal expansion in the basal plane": 4.61}, "minus_measured": {"linear thermal expansion along c": 0.77, "linear thermal expansion in the basal plane": 0.48}, "vCPU_hours": 143, "longest_run": "PBEsol single point (24 atoms, 80 k-points): 5.4 min on 16 vCPUs (Intel Xeon)"}], "meta-GGAs": [{"method": "r²SCAN+rVV10, quasi-harmonic to first order, at 300 K", "program": "The DFT code; the learned potential PET-OMAD; the learned potential PET-MAD; the learned potential PET-OMat", "structure_from": "r²SCAN+rVV10", "calculation": "quasi-harmonic phonons", "notes": ["Learned potentials only chose its wavevectors and screened its stability."], "caution": "Some of these results are doubtful; see the notes after them.", "values": {"linear thermal expansion along c": 2.6, "linear thermal expansion in the basal plane": 3.46}, "minus_measured": {"linear thermal expansion along c": -0.16, "linear thermal expansion in the basal plane": -0.67}, "vCPU_hours": 282, "longest_run": "r²SCAN+rVV10 single point (24 atoms, 48 k-points): 11 min on 16 vCPUs (Intel Xeon)", "notes_on_the_results": {"notes": ["At 100 K these wavevectors give 0.3, which may be far off, since they stand poorly for the lowest modes."]}}]}}